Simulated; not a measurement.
{"formula": "BaSnS2", "space_group": "P2_1/c", "property": "cell", "units": {"volume": "Å³ per atom", "a": "Å", "b": "Å", "c": "Å", "β": "degrees"}, "notes": ["The measured volume is a single paper's, mostly at room temperature, and other papers' can differ from it by 1 or 2%.", "A calculated cell leaves out zero-point and thermal expansion, unless its method names them.", "The starting structure is a measured one from the Crystallography Open Database, with 16 atoms in the primitive cell.", "The measured cell has been carried to the calculated one's setting, which needn't be its paper's.", "A method without structure_from relaxed the crystal itself. Its time sums all of its runs on this crystal, with any search of magnetic orders. A method with structure_from starts from that ground state, whose runs its time leaves out, and so does one with relaxed_again_from, which then relaxes the crystal by its own method. Runs on elements and free atoms, which many crystals share, are mostly left out too. Machines differ, so like runs' times can differ severalfold. K-points are counted before symmetry."], "measured": [{"quantity": "volume", "value": 28.57, "conditions": "at an unlisted temperature", "source": "Iglesias and Steinfink, Acta Crystallographica B 29, 1480, 1973; COD 2106986"}, {"quantity": "a", "value": 6.085, "conditions": "at an unlisted temperature", "source": "Iglesias and Steinfink, Acta Crystallographica B 29, 1480, 1973; COD 2106986"}, {"quantity": "b", "value": 12.14, "conditions": "at an unlisted temperature", "source": "Iglesias and Steinfink, Acta Crystallographica B 29, 1480, 1973; COD 2106986"}, {"quantity": "c", "value": 6.236, "conditions": "at an unlisted temperature", "source": "Iglesias and Steinfink, Acta Crystallographica B 29, 1480, 1973; COD 2106986"}, {"quantity": "β", "value": 97.06, "conditions": "at an unlisted temperature", "source": "Iglesias and Steinfink, Acta Crystallographica B 29, 1480, 1973; COD 2106986"}], "calculated": {"the local density approximation": [{"method": "LDA", "program": "our DFT code", "values": {"volume": 26.88, "a": 5.988, "b": 11.826, "c": 6.129, "β": 97.66}, "minus_measured": {"volume": -1.69, "a": -0.097, "b": -0.314, "c": -0.107, "β": 0.6}, "volume_above_measured_percent": -5.9, "vCPU_hours": 0.11, "longest_run": "Our DFT code, LDA relaxation (16 atoms, 24 k-points, 7 steps): 16 s on 4 vCPUs (AMD EPYC)"}], "GGAs": [{"method": "AM05", "program": "VASP 6.6.1", "values": {"volume": 28.91, "a": 6.077, "b": 12.242, "c": 6.25, "β": 95.93}, "minus_measured": {"volume": 0.34, "a": -0.008, "b": 0.102, "c": 0.014, "β": -1.13}, "volume_above_measured_percent": 1.2}, {"method": "BLYP", "program": "our DFT code", "caution": "Some of these results are doubtful; see the notes after them.", "values": {"volume": 33.67, "a": 6.39, "b": 13.045, "c": 6.464, "β": 91.14}, "minus_measured": {"volume": 5.1, "a": 0.305, "b": 0.905, "c": 0.228, "β": -5.92}, "volume_above_measured_percent": 17.8, "vCPU_hours": 0.14, "longest_run": "Our DFT code, BLYP relaxation (16 atoms, 18 k-points, 7 steps): 17 s on 4 vCPUs (AMD EPYC)", "notes_on_the_results": {"notes": ["Its relaxation moved far from the starting structure, so its bonding may differ from the real crystal's."]}}, {"method": "PBE", "program": "VASP 6.6.1", "values": {"volume": 30.4, "a": 6.173, "b": 12.496, "c": 6.328, "β": 94.8}, "minus_measured": {"volume": 1.83, "a": 0.088, "b": 0.356, "c": 0.092, "β": -2.26}, "volume_above_measured_percent": 6.4}, {"method": "PBE", "program": "our DFT code", "values": {"volume": 30.42, "a": 6.175, "b": 12.501, "c": 6.328, "β": 94.84}, "minus_measured": {"volume": 1.85, "a": 0.09, "b": 0.361, "c": 0.092, "β": -2.22}, "volume_above_measured_percent": 6.5, "vCPU_hours": 0.13, "longest_run": "Our DFT code, PBE single point (16 atoms, 84 k-points): 16 s on 4 vCPUs (AMD EPYC)"}, {"method": "PBEsol", "program": "our DFT code", "values": {"volume": 28.05, "a": 6.048, "b": 12.047, "c": 6.203, "β": 96.86}, "minus_measured": {"volume": -0.52, "a": -0.037, "b": -0.093, "c": -0.033, "β": -0.2}, "volume_above_measured_percent": -1.8, "vCPU_hours": 0.14, "longest_run": "Our DFT code, PBEsol single point (16 atoms, 84 k-points): 16 s on 4 vCPUs (AMD EPYC)"}, {"method": "PBEsol", "program": "VASP 6.6.1", "values": {"volume": 28.06, "a": 6.043, "b": 12.056, "c": 6.206, "β": 96.8}, "minus_measured": {"volume": -0.51, "a": -0.042, "b": -0.084, "c": -0.03, "β": -0.26}, "volume_above_measured_percent": -1.8}, {"method": "revPBE", "program": "our DFT code", "values": {"volume": 32.16, "a": 6.276, "b": 12.833, "c": 6.399, "β": 93.26}, "minus_measured": {"volume": 3.59, "a": 0.191, "b": 0.693, "c": 0.163, "β": -3.8}, "volume_above_measured_percent": 12.5, "vCPU_hours": 0.2, "longest_run": "Our DFT code, revPBE single point (16 atoms, 72 k-points): 18 s on 4 vCPUs (AMD EPYC)"}, {"method": "RPBE", "program": "our DFT code", "caution": "Some of these results are doubtful; see the notes after them.", "values": {"volume": 32.8, "a": 6.315, "b": 12.951, "c": 6.424, "β": 92.77}, "minus_measured": {"volume": 4.23, "a": 0.23, "b": 0.811, "c": 0.188, "β": -4.29}, "volume_above_measured_percent": 14.8, "vCPU_hours": 0.18, "longest_run": "Our DFT code, RPBE single point (16 atoms, 72 k-points): 18 s on 4 vCPUs (AMD EPYC)", "notes_on_the_results": {"notes": ["Its relaxation moved far from the starting structure, so its bonding may differ from the real crystal's."]}}], "GGAs with dispersion forces": [{"method": "BEEF-vdW", "program": "VASP 6.6.1", "values": {"volume": 31.04, "a": 6.228, "b": 12.577, "c": 6.36, "β": 94.51}, "minus_measured": {"volume": 2.47, "a": 0.143, "b": 0.437, "c": 0.124, "β": -2.55}, "volume_above_measured_percent": 8.6}, {"method": "optB86b-vdW", "program": "VASP 6.6.1", "values": {"volume": 28.66, "a": 6.099, "b": 12.125, "c": 6.246, "β": 96.89}, "minus_measured": {"volume": 0.09, "a": 0.014, "b": -0.015, "c": 0.01, "β": -0.17}, "volume_above_measured_percent": 0.3}, {"method": "optB88-vdW", "program": "VASP 6.6.1", "values": {"volume": 29.38, "a": 6.138, "b": 12.26, "c": 6.282, "β": 96.17}, "minus_measured": {"volume": 0.81, "a": 0.053, "b": 0.12, "c": 0.046, "β": -0.89}, "volume_above_measured_percent": 2.8}, {"method": "PBE+D3", "program": "our DFT code", "values": {"volume": 28.4, "a": 6.085, "b": 12.079, "c": 6.226, "β": 96.84}, "minus_measured": {"volume": -0.17, "a": 0.0, "b": -0.061, "c": -0.01, "β": -0.22}, "volume_above_measured_percent": -0.6, "vCPU_hours": 0.18, "longest_run": "Our DFT code, PBE+D3 single point with band energies (16 atoms, 20 k-points, bands at 55 k-points): 16 s on 16 vCPUs (Intel Xeon)"}, {"method": "rev-vdW-DF2", "program": "VASP 6.6.1", "values": {"volume": 28.89, "a": 6.109, "b": 12.175, "c": 6.255, "β": 96.55}, "minus_measured": {"volume": 0.32, "a": 0.024, "b": 0.035, "c": 0.019, "β": -0.51}, "volume_above_measured_percent": 1.1}, {"method": "revPBE+D3", "program": "our DFT code", "values": {"volume": 27.98, "a": 6.088, "b": 11.965, "c": 6.2, "β": 97.57}, "minus_measured": {"volume": -0.59, "a": 0.003, "b": -0.175, "c": -0.036, "β": 0.51}, "volume_above_measured_percent": -2.1, "vCPU_hours": 0.13, "longest_run": "Our DFT code, revPBE+D3 single point (16 atoms, 84 k-points): 16 s on 4 vCPUs (AMD EPYC)"}, {"method": "rVV10", "program": "VASP 6.6.1", "values": {"volume": 29.89, "a": 6.171, "b": 12.342, "c": 6.312, "β": 95.75}, "minus_measured": {"volume": 1.32, "a": 0.086, "b": 0.202, "c": 0.076, "β": -1.31}, "volume_above_measured_percent": 4.6}, {"method": "vdW-DF-cx", "program": "VASP 6.6.1", "values": {"volume": 28.05, "a": 6.066, "b": 12.011, "c": 6.21, "β": 97.4}, "minus_measured": {"volume": -0.52, "a": -0.019, "b": -0.129, "c": -0.026, "β": 0.34}, "volume_above_measured_percent": -1.8}, {"method": "vdW-DF2", "program": "VASP 6.6.1", "caution": "Some of these results are doubtful; see the notes after them.", "values": {"volume": 32.98, "a": 6.355, "b": 12.878, "c": 6.454, "β": 92.56}, "minus_measured": {"volume": 4.41, "a": 0.27, "b": 0.738, "c": 0.218, "β": -4.5}, "volume_above_measured_percent": 15.4, "notes_on_the_results": {"notes": ["Its relaxation moved far from the starting structure, so its bonding may differ from the real crystal's."]}}, {"method": "vdW-DF3-opt2", "program": "VASP 6.6.1", "values": {"volume": 28.62, "a": 6.094, "b": 12.126, "c": 6.241, "β": 96.85}, "minus_measured": {"volume": 0.05, "a": 0.009, "b": -0.014, "c": 0.005, "β": -0.21}, "volume_above_measured_percent": 0.2}], "meta-GGAs": [{"method": "LAK", "program": "VASP 6.6.1", "values": {"volume": 31.11, "a": 6.222, "b": 12.563, "c": 6.388, "β": 94.48}, "minus_measured": {"volume": 2.54, "a": 0.137, "b": 0.423, "c": 0.152, "β": -2.58}, "volume_above_measured_percent": 8.9}, {"method": "MS2", "program": "VASP 6.6.1", "values": {"volume": 29.49, "a": 6.112, "b": 12.331, "c": 6.288, "β": 95.39}, "minus_measured": {"volume": 0.92, "a": 0.027, "b": 0.191, "c": 0.052, "β": -1.67}, "volume_above_measured_percent": 3.2}, {"method": "r²SCAN", "program": "our DFT code", "values": {"volume": 29.66, "a": 6.141, "b": 12.322, "c": 6.311, "β": 96.35}, "minus_measured": {"volume": 1.09, "a": 0.056, "b": 0.182, "c": 0.075, "β": -0.71}, "volume_above_measured_percent": 3.8, "vCPU_hours": 0.2, "longest_run": "Our DFT code, r²SCAN single point (16 atoms, 18 k-points, spin-polarised): 15 s on 4 vCPUs (AMD EPYC)"}, {"method": "r²SCAN", "program": "VASP 6.6.1", "values": {"volume": 29.67, "a": 6.123, "b": 12.345, "c": 6.314, "β": 95.91}, "minus_measured": {"volume": 1.1, "a": 0.038, "b": 0.205, "c": 0.078, "β": -1.15}, "volume_above_measured_percent": 3.8}, {"method": "r²SCAN", "program": "ABINIT 10.8.3", "values": {"volume": 29.91, "a": 6.136, "b": 12.378, "c": 6.334, "β": 95.93}, "minus_measured": {"volume": 1.34, "a": 0.051, "b": 0.238, "c": 0.098, "β": -1.13}, "volume_above_measured_percent": 4.7}, {"method": "r²SCAN+D3", "program": "our DFT code", "values": {"volume": 28.87, "a": 6.104, "b": 12.172, "c": 6.265, "β": 97.08}, "minus_measured": {"volume": 0.3, "a": 0.019, "b": 0.032, "c": 0.029, "β": 0.02}, "volume_above_measured_percent": 1.0, "vCPU_hours": 0.18, "longest_run": "Our DFT code, r²SCAN+D3 single point (16 atoms, 18 k-points, spin-polarised): 14 s on 4 vCPUs (AMD EPYC)"}, {"method": "r²SCAN+D4", "program": "our DFT code", "values": {"volume": 29.13, "a": 6.116, "b": 12.219, "c": 6.281, "β": 96.82}, "minus_measured": {"volume": 0.56, "a": 0.031, "b": 0.079, "c": 0.045, "β": -0.24}, "volume_above_measured_percent": 1.9, "vCPU_hours": 0.2, "longest_run": "Our DFT code, r²SCAN+D4 single point (16 atoms, 18 k-points, spin-polarised): 15 s on 4 vCPUs (AMD EPYC)"}, {"method": "r²SCAN+rVV10", "program": "our DFT code", "values": {"volume": 28.8, "a": 6.102, "b": 12.155, "c": 6.262, "β": 97.26}, "minus_measured": {"volume": 0.23, "a": 0.017, "b": 0.015, "c": 0.026, "β": 0.2}, "volume_above_measured_percent": 0.8, "vCPU_hours": 0.26, "longest_run": "Our DFT code, r²SCAN+rVV10 single point (16 atoms, 18 k-points, spin-polarised): 14 s on 4 vCPUs (AMD EPYC)"}, {"method": "SCAN", "program": "VASP 6.6.1", "values": {"volume": 29.46, "a": 6.125, "b": 12.302, "c": 6.294, "β": 96.34}, "minus_measured": {"volume": 0.89, "a": 0.04, "b": 0.162, "c": 0.058, "β": -0.72}, "volume_above_measured_percent": 3.1}], "hybrid functionals": [{"method": "B3LYP", "program": "our DFT code", "values": {"volume": 32.41, "a": 6.289, "b": 12.862, "c": 6.417, "β": 92.59}, "minus_measured": {"volume": 3.84, "a": 0.204, "b": 0.722, "c": 0.181, "β": -4.47}, "volume_above_measured_percent": 13.4, "vCPU_hours": 0.89, "longest_run": "Our DFT code, B3LYP relaxation (16 atoms, 12 k-points, 7 steps): 42 s on 16 vCPUs (AMD EPYC)"}, {"method": "HSE06", "program": "our DFT code", "values": {"volume": 29.64, "a": 6.129, "b": 12.356, "c": 6.293, "β": 95.64}, "minus_measured": {"volume": 1.07, "a": 0.044, "b": 0.216, "c": 0.057, "β": -1.42}, "volume_above_measured_percent": 3.7, "vCPU_hours": 0.73, "longest_run": "Our DFT code, HSE06 relaxation (16 atoms, 12 k-points, 5 steps): 35 s on 16 vCPUs (AMD EPYC)"}, {"method": "HSE06", "program": "VASP 6.6.1", "values": {"volume": 29.67, "a": 6.125, "b": 12.358, "c": 6.3, "β": 95.35}, "minus_measured": {"volume": 1.1, "a": 0.04, "b": 0.218, "c": 0.064, "β": -1.71}, "volume_above_measured_percent": 3.8}, {"method": "HSE06+D3", "program": "our DFT code", "values": {"volume": 27.4, "a": 6.023, "b": 11.921, "c": 6.162, "β": 97.75}, "minus_measured": {"volume": -1.17, "a": -0.062, "b": -0.219, "c": -0.074, "β": 0.69}, "volume_above_measured_percent": -4.1, "vCPU_hours": 0.83, "longest_run": "Our DFT code, HSE06+D3 relaxation (16 atoms, 12 k-points, 7 steps): 44 s on 16 vCPUs (AMD EPYC)"}, {"method": "HSEsol", "program": "our DFT code", "values": {"volume": 28.25, "a": 6.046, "b": 12.114, "c": 6.214, "β": 96.73}, "minus_measured": {"volume": -0.32, "a": -0.039, "b": -0.026, "c": -0.022, "β": -0.33}, "volume_above_measured_percent": -1.1, "vCPU_hours": 3.4, "longest_run": "Our DFT code, HSEsol relaxation (16 atoms, 12 k-points, 5 steps): 8.7 min on 16 vCPUs (Intel Xeon)"}, {"method": "PBE0", "program": "our DFT code", "values": {"volume": 29.57, "a": 6.125, "b": 12.339, "c": 6.294, "β": 95.85}, "minus_measured": {"volume": 1.0, "a": 0.04, "b": 0.199, "c": 0.058, "β": -1.21}, "volume_above_measured_percent": 3.5, "vCPU_hours": 0.81, "longest_run": "Our DFT code, PBE0 relaxation (16 atoms, 12 k-points, 6 steps): 72 s on 16 vCPUs (AMD EPYC)"}, {"method": "r²SCAN0", "program": "our DFT code", "values": {"volume": 29.41, "a": 6.125, "b": 12.291, "c": 6.291, "β": 96.57}, "minus_measured": {"volume": 0.84, "a": 0.04, "b": 0.151, "c": 0.055, "β": -0.49}, "volume_above_measured_percent": 2.9, "vCPU_hours": 0.8, "longest_run": "Our DFT code, r²SCAN0 relaxation (16 atoms, 12 k-points, 6 steps): 71 s on 16 vCPUs (Intel Xeon)"}, {"method": "r²SCANh", "program": "our DFT code", "values": {"volume": 29.58, "a": 6.132, "b": 12.318, "c": 6.305, "β": 96.36}, "minus_measured": {"volume": 1.01, "a": 0.047, "b": 0.178, "c": 0.069, "β": -0.7}, "volume_above_measured_percent": 3.5, "vCPU_hours": 0.66, "longest_run": "Our DFT code, r²SCANh relaxation (16 atoms, 12 k-points, 5 steps): 32 s on 16 vCPUs (AMD EPYC)"}]}, "without_a_value": [{"methods": ["revTPSS in VASP"], "why": "Our set-up doesn't run it."}, {"methods": ["r²SCAN-L in VASP"], "why": "Our set-up doesn't run it."}, {"methods": ["OFR2 in VASP"], "why": "Our set-up doesn't run it."}]}